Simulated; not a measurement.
{"formula": "Er", "space_group": "P6_3/mmc", "property": "thermal expansion", "units": {"linear thermal expansion": "10⁻⁶/K"}, "notes": ["The starting structure is a measured one from the Crystallography Open Database, with 2 atoms in the primitive cell.", "Our PAW files hold the 4f electrons of Er in the core, as those of a trivalent ion, so its 4f moments and levels are left out unless a method treats that shell by name.", "A method without structure_from relaxed the crystal itself. Its time sums all of its runs on this crystal, with any search of magnetic orders. A method with structure_from starts from that ground state, whose runs its time leaves out, and so does one with relaxed_again_from, which then relaxes the crystal by its own method. Runs on elements and free atoms, which many crystals share, are mostly left out too. Machines differ, so like runs' times can differ severalfold. K-points are counted before symmetry."], "measured": [{"quantity": "linear thermal expansion", "value": 12.2, "conditions": "at room temperature, on a polycrystal", "source": "quoted by Wikipedia"}], "calculated": {"learned potentials": [{"method": "PET-OMat, quasi-harmonic to first order, on a structure that the potential relaxed and DFT didn't, at 300 K", "program": "the learned potential PET-OMat", "relaxed_again_from": "r²SCAN", "calculation": "quasi-harmonic phonons in a learned potential", "qualified_as": {"linear thermal expansion": "a mean over directions"}, "notes": ["The axes are those of its cell in P6_3/mmc, with a = 3.59 and c = 5.55 Å. The values along them are very unsure: the length of our pulls alone can part two equivalent directions by 10 × 10⁻⁶/K, as it did when hcp Zr was treated as orthorhombic. It leaves out electrons, spins, defects, melting and other changes of phase, and any anharmonicity beyond the modes' shift with strain.", "This first-order formula was chosen here over the full quasi-harmonic one because it matched measured expansions better, and this crystal may have been among those compared."], "values": {"linear thermal expansion": 9.68}, "minus_measured": {"linear thermal expansion": -2.52}, "vCPU_hours": 0.029, "longest_run": "The learned potential PET-OMat, relaxation, and quasi-harmonic phonons in supercells (2-atom unit cell): 18 s on 4 vCPUs (Intel Xeon)"}], "GGAs": [], "meta-GGAs": []}, "without_a_value": [{"methods": ["quasi-harmonic phonons in a learned potential (potential: PET-MAD), on r²SCAN"]}, {"methods": ["quasi-harmonic phonons in a learned potential (potential: PET-OMAD), on r²SCAN"]}]}